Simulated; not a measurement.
{"formula": "GdCd4O(BO3)3", "space_group": "Cm", "property": "cell", "units": {"volume": "Å³ per atom", "a": "Å", "b": "Å", "c": "Å", "β": "degrees"}, "notes": ["The measured volume is a single paper's, mostly at room temperature, and other papers' can differ from it by 1 or 2%.", "A calculated cell leaves out zero-point and thermal expansion, unless its method names them.", "The starting structure is a measured one from the Crystallography Open Database, with 18 atoms in the primitive cell.", "Each ground state has the lowest of a few collinear magnetic orders, which needn't be the real crystal's.", "The measured cell has been carried to the calculated one's setting, which needn't be its paper's.", "A method without structure_from relaxed the crystal itself. Its time sums all of its runs on this crystal, with any search of magnetic orders. A method with structure_from starts from that ground state, whose runs its time leaves out, and so does one with relaxed_again_from, which then relaxes the crystal by its own method. Runs on elements and free atoms, which many crystals share, are mostly left out too. Machines differ, so like runs' times can differ severalfold. K-points are counted before symmetry."], "measured": [{"quantity": "volume", "value": 12.04, "conditions": "at an unlisted temperature", "source": "Zou et al., Journal of Materials Chemistry, 2012; COD 7208618"}, {"quantity": "a", "value": 7.992, "conditions": "at an unlisted temperature", "source": "Zou et al., Journal of Materials Chemistry, 2012; COD 7208618"}, {"quantity": "b", "value": 15.777, "conditions": "at an unlisted temperature", "source": "Zou et al., Journal of Materials Chemistry, 2012; COD 7208618"}, {"quantity": "c", "value": 3.494, "conditions": "at an unlisted temperature", "source": "Zou et al., Journal of Materials Chemistry, 2012; COD 7208618"}, {"quantity": "β", "value": 100.22, "conditions": "at an unlisted temperature", "source": "Zou et al., Journal of Materials Chemistry, 2012; COD 7208618"}], "calculated": {"the local density approximation": [{"method": "LDA", "program": "our DFT code", "values": {"volume": 11.48, "a": 7.808, "b": 15.443, "c": 3.478, "β": 99.85}, "minus_measured": {"volume": -0.56, "a": -0.184, "b": -0.334, "c": -0.016, "β": -0.37}, "volume_above_measured_percent": -4.7, "magnetic_order": "antiferromagnetic", "vCPU_hours": 1.8, "longest_run": "Our DFT code, LDA single point with band energies (36 atoms, 96 k-points, bands at 104 k-points, spin-polarised): 2.4 min on 16 vCPUs (Intel Xeon)"}], "GGAs": [{"method": "AM05", "program": "VASP 6.6.1", "values": {"volume": 11.99, "a": 7.92, "b": 15.697, "c": 3.526, "β": 100.15}, "minus_measured": {"volume": -0.05, "a": -0.072, "b": -0.08, "c": 0.032, "β": -0.07}, "volume_above_measured_percent": -0.5, "magnetic_order": "ferromagnetic, undecided"}, {"method": "BLYP", "program": "our DFT code", "values": {"volume": 12.93, "a": 8.143, "b": 16.239, "c": 3.585, "β": 100.88}, "minus_measured": {"volume": 0.89, "a": 0.151, "b": 0.462, "c": 0.091, "β": 0.66}, "volume_above_measured_percent": 7.4, "magnetic_order": "antiferromagnetic", "vCPU_hours": 2.2, "longest_run": "Our DFT code, BLYP single point with band energies (36 atoms, 96 k-points, bands at 106 k-points, spin-polarised): 1.8 min on 16 vCPUs (AMD EPYC)"}, {"method": "PBE", "program": "VASP 6.6.1", "values": {"volume": 12.45, "a": 8.023, "b": 15.921, "c": 3.566, "β": 100.34}, "minus_measured": {"volume": 0.41, "a": 0.031, "b": 0.144, "c": 0.072, "β": 0.12}, "volume_above_measured_percent": 3.3, "magnetic_order": "ferromagnetic, undecided"}, {"method": "PBE", "program": "our DFT code", "values": {"volume": 12.45, "a": 8.025, "b": 15.928, "c": 3.565, "β": 100.33}, "minus_measured": {"volume": 0.41, "a": 0.033, "b": 0.151, "c": 0.071, "β": 0.11}, "volume_above_measured_percent": 3.4, "magnetic_order": "antiferromagnetic", "vCPU_hours": 1.7, "longest_run": "Our DFT code, PBE single point with band energies (36 atoms, 96 k-points, bands at 106 k-points, spin-polarised): 2.3 min on 16 vCPUs (AMD EPYC)"}, {"method": "PBEsol", "program": "our DFT code", "values": {"volume": 11.9, "a": 7.901, "b": 15.649, "c": 3.519, "β": 100.01}, "minus_measured": {"volume": -0.14, "a": -0.091, "b": -0.128, "c": 0.025, "β": -0.21}, "volume_above_measured_percent": -1.2, "magnetic_order": "antiferromagnetic", "vCPU_hours": 2.2, "longest_run": "Our DFT code, PBEsol single point with band energies (36 atoms, 96 k-points, bands at 116 k-points, spin-polarised): 2.4 min on 16 vCPUs (AMD EPYC)"}, {"method": "PBEsol", "program": "VASP 6.6.1", "values": {"volume": 11.89, "a": 7.9, "b": 15.646, "c": 3.518, "β": 100.02}, "minus_measured": {"volume": -0.15, "a": -0.092, "b": -0.131, "c": 0.024, "β": -0.2}, "volume_above_measured_percent": -1.2, "magnetic_order": "ferromagnetic, undecided"}, {"method": "revPBE", "program": "our DFT code", "values": {"volume": 12.82, "a": 8.114, "b": 16.136, "c": 3.587, "β": 100.74}, "minus_measured": {"volume": 0.78, "a": 0.122, "b": 0.359, "c": 0.093, "β": 0.52}, "volume_above_measured_percent": 6.4, "magnetic_order": "antiferromagnetic", "vCPU_hours": 2.2, "longest_run": "Our DFT code, revPBE single point with band energies (36 atoms, 96 k-points, bands at 106 k-points, spin-polarised): 3.6 min on 16 vCPUs (Intel Xeon)"}, {"method": "RPBE", "program": "our DFT code", "values": {"volume": 12.98, "a": 8.157, "b": 16.25, "c": 3.591, "β": 101.05}, "minus_measured": {"volume": 0.94, "a": 0.165, "b": 0.473, "c": 0.097, "β": 0.83}, "volume_above_measured_percent": 7.7, "magnetic_order": "antiferromagnetic", "vCPU_hours": 2.5, "longest_run": "Our DFT code, RPBE single point with band energies (36 atoms, 96 k-points, bands at 44 k-points, spin-polarised): 2.7 min on 16 vCPUs (AMD EPYC)"}], "GGAs with dispersion forces": [{"method": "BEEF-vdW", "program": "VASP 6.6.1", "values": {"volume": 12.61, "a": 8.055, "b": 16.006, "c": 3.579, "β": 100.31}, "minus_measured": {"volume": 0.57, "a": 0.063, "b": 0.229, "c": 0.085, "β": 0.09}, "volume_above_measured_percent": 4.7, "magnetic_order": "ferromagnetic, undecided"}, {"method": "optB86b-vdW", "program": "VASP 6.6.1", "values": {"volume": 12.1, "a": 7.948, "b": 15.75, "c": 3.531, "β": 99.89}, "minus_measured": {"volume": 0.06, "a": -0.044, "b": -0.027, "c": 0.037, "β": -0.33}, "volume_above_measured_percent": 0.4, "magnetic_order": "ferromagnetic, undecided"}, {"method": "optB88-vdW", "program": "VASP 6.6.1", "values": {"volume": 12.22, "a": 7.975, "b": 15.818, "c": 3.54, "β": 99.95}, "minus_measured": {"volume": 0.18, "a": -0.017, "b": 0.041, "c": 0.046, "β": -0.27}, "volume_above_measured_percent": 1.4, "magnetic_order": "ferromagnetic, undecided"}, {"method": "PBE+D3", "program": "our DFT code", "values": {"volume": 12.17, "a": 7.963, "b": 15.784, "c": 3.54, "β": 100.1}, "minus_measured": {"volume": 0.13, "a": -0.029, "b": 0.007, "c": 0.046, "β": -0.12}, "volume_above_measured_percent": 1.0, "magnetic_order": "antiferromagnetic", "vCPU_hours": 1.5, "longest_run": "Our DFT code, PBE+D3 single point with band energies (36 atoms, 96 k-points, bands at 116 k-points, spin-polarised): 2.3 min on 16 vCPUs (AMD EPYC)"}, {"method": "rev-vdW-DF2", "program": "VASP 6.6.1", "values": {"volume": 12.13, "a": 7.953, "b": 15.764, "c": 3.537, "β": 99.91}, "minus_measured": {"volume": 0.09, "a": -0.039, "b": -0.013, "c": 0.043, "β": -0.31}, "volume_above_measured_percent": 0.7, "magnetic_order": "ferromagnetic, undecided"}, {"method": "revPBE+D3", "program": "our DFT code", "values": {"volume": 12.22, "a": 7.977, "b": 15.812, "c": 3.541, "β": 100.03}, "minus_measured": {"volume": 0.18, "a": -0.015, "b": 0.035, "c": 0.047, "β": -0.19}, "volume_above_measured_percent": 1.4, "magnetic_order": "antiferromagnetic", "vCPU_hours": 1.7, "longest_run": "Our DFT code, revPBE+D3 single point with band energies (36 atoms, 96 k-points, bands at 116 k-points, spin-polarised): 2.4 min on 16 vCPUs (AMD EPYC)"}, {"method": "rVV10", "program": "VASP 6.6.1", "values": {"volume": 12.44, "a": 8.024, "b": 15.916, "c": 3.561, "β": 100.05}, "minus_measured": {"volume": 0.4, "a": 0.032, "b": 0.139, "c": 0.067, "β": -0.17}, "volume_above_measured_percent": 3.3, "magnetic_order": "ferromagnetic, undecided"}, {"method": "vdW-DF-cx", "program": "VASP 6.6.1", "values": {"volume": 11.97, "a": 7.919, "b": 15.683, "c": 3.521, "β": 99.81}, "minus_measured": {"volume": -0.07, "a": -0.073, "b": -0.094, "c": 0.027, "β": -0.41}, "volume_above_measured_percent": -0.6, "magnetic_order": "ferromagnetic, undecided"}, {"method": "vdW-DF2", "program": "VASP 6.6.1", "values": {"volume": 13.02, "a": 8.137, "b": 16.199, "c": 3.613, "β": 100.17}, "minus_measured": {"volume": 0.98, "a": 0.145, "b": 0.422, "c": 0.119, "β": -0.05}, "volume_above_measured_percent": 8.1, "magnetic_order": "ferromagnetic, undecided"}, {"method": "vdW-DF3-opt2", "program": "VASP 6.6.1", "values": {"volume": 12.06, "a": 7.937, "b": 15.729, "c": 3.531, "β": 99.88}, "minus_measured": {"volume": 0.02, "a": -0.055, "b": -0.048, "c": 0.037, "β": -0.34}, "volume_above_measured_percent": 0.2, "magnetic_order": "ferromagnetic, undecided"}], "meta-GGAs": [{"method": "LAK", "program": "VASP 6.6.1", "values": {"volume": 12.41, "a": 8.022, "b": 15.915, "c": 3.557, "β": 100.41}, "minus_measured": {"volume": 0.37, "a": 0.03, "b": 0.138, "c": 0.063, "β": 0.19}, "volume_above_measured_percent": 3.0, "magnetic_order": "ferromagnetic, undecided"}, {"method": "r²SCAN", "program": "our DFT code", "values": {"volume": 12.03, "a": 7.934, "b": 15.711, "c": 3.528, "β": 100.12}, "minus_measured": {"volume": -0.01, "a": -0.058, "b": -0.066, "c": 0.034, "β": -0.1}, "volume_above_measured_percent": -0.1, "magnetic_order": "antiferromagnetic", "vCPU_hours": 1.8, "longest_run": "Our DFT code, r²SCAN single point with band energies (36 atoms, 96 k-points, bands at 80 k-points, spin-polarised): 65 s on 16 vCPUs (AMD EPYC)"}, {"method": "r²SCAN", "program": "VASP 6.6.1", "values": {"volume": 12.02, "a": 7.935, "b": 15.714, "c": 3.527, "β": 100.14}, "minus_measured": {"volume": -0.02, "a": -0.057, "b": -0.063, "c": 0.033, "β": -0.08}, "volume_above_measured_percent": -0.2, "magnetic_order": "ferromagnetic, undecided"}, {"method": "r²SCAN", "program": "ABINIT 10.8.3", "values": {"volume": 12.08, "a": 7.941, "b": 15.716, "c": 3.538, "β": 100.1}, "minus_measured": {"volume": 0.04, "a": -0.051, "b": -0.061, "c": 0.044, "β": -0.12}, "volume_above_measured_percent": 0.3, "magnetic_order": "ferromagnetic, undecided"}, {"method": "r²SCAN+D3", "program": "our DFT code", "values": {"volume": 11.91, "a": 7.912, "b": 15.654, "c": 3.515, "β": 100.04}, "minus_measured": {"volume": -0.13, "a": -0.08, "b": -0.123, "c": 0.021, "β": -0.18}, "volume_above_measured_percent": -1.1, "magnetic_order": "antiferromagnetic", "vCPU_hours": 1.8, "longest_run": "Our DFT code, r²SCAN+D3 single point with band energies (36 atoms, 96 k-points, bands at 80 k-points, spin-polarised): 82 s on 16 vCPUs (AMD EPYC)"}, {"method": "r²SCAN+D4", "program": "our DFT code", "values": {"volume": 11.92, "a": 7.913, "b": 15.659, "c": 3.518, "β": 100.04}, "minus_measured": {"volume": -0.12, "a": -0.079, "b": -0.118, "c": 0.024, "β": -0.18}, "volume_above_measured_percent": -1.0, "magnetic_order": "antiferromagnetic", "vCPU_hours": 1.9, "longest_run": "Our DFT code, r²SCAN+D4 single point with band energies (36 atoms, 96 k-points, bands at 80 k-points, spin-polarised): 84 s on 16 vCPUs (AMD EPYC)"}, {"method": "r²SCAN+rVV10", "program": "our DFT code", "values": {"volume": 11.89, "a": 7.906, "b": 15.638, "c": 3.515, "β": 99.96}, "minus_measured": {"volume": -0.15, "a": -0.086, "b": -0.139, "c": 0.021, "β": -0.26}, "volume_above_measured_percent": -1.3, "magnetic_order": "antiferromagnetic", "vCPU_hours": 2.9, "longest_run": "Our DFT code, r²SCAN+rVV10 single point with band energies (36 atoms, 96 k-points, bands at 80 k-points, spin-polarised): 4.4 min on 16 vCPUs (Intel Xeon)"}], "hybrid functionals": [{"method": "B3LYP", "program": "our DFT code", "values": {"volume": 12.46, "a": 8.032, "b": 15.982, "c": 3.555, "β": 100.53}, "minus_measured": {"volume": 0.42, "a": 0.04, "b": 0.205, "c": 0.061, "β": 0.31}, "volume_above_measured_percent": 3.5, "magnetic_order": "antiferromagnetic", "vCPU_hours": 6.9, "longest_run": "Our DFT code, B3LYP single point (36 atoms, 12 k-points, spin-polarised): 5.9 min on 16 vCPUs (AMD EPYC)"}, {"method": "HSE06", "program": "our DFT code", "values": {"volume": 12.09, "a": 7.943, "b": 15.759, "c": 3.534, "β": 100.3}, "minus_measured": {"volume": 0.05, "a": -0.049, "b": -0.018, "c": 0.04, "β": 0.08}, "volume_above_measured_percent": 0.4, "magnetic_order": "antiferromagnetic", "vCPU_hours": 7.9, "longest_run": "Our DFT code, HSE06 single point (36 atoms, 12 k-points, spin-polarised): 5.0 min on 16 vCPUs (Intel Xeon)"}, {"method": "HSE06+D3", "program": "our DFT code", "values": {"volume": 11.79, "a": 7.878, "b": 15.607, "c": 3.507, "β": 100.06}, "minus_measured": {"volume": -0.25, "a": -0.114, "b": -0.17, "c": 0.013, "β": -0.16}, "volume_above_measured_percent": -2.1, "magnetic_order": "antiferromagnetic", "vCPU_hours": 6.9, "longest_run": "Our DFT code, HSE06+D3 single point (36 atoms, 12 k-points, spin-polarised): 5.2 min on 16 vCPUs (Intel Xeon)"}, {"method": "HSEsol", "program": "our DFT code", "values": {"volume": 11.72, "a": 7.859, "b": 15.57, "c": 3.501, "β": 100.06}, "minus_measured": {"volume": -0.32, "a": -0.133, "b": -0.207, "c": 0.007, "β": -0.16}, "volume_above_measured_percent": -2.7, "magnetic_order": "antiferromagnetic", "vCPU_hours": 22, "longest_run": "Our DFT code, HSEsol relaxation (36 atoms, 12 k-points, spin-polarised, 7 steps): 28 min on 16 vCPUs (Intel Xeon)"}, {"method": "PBE0", "program": "our DFT code", "values": {"volume": 12.08, "a": 7.94, "b": 15.75, "c": 3.533, "β": 100.27}, "minus_measured": {"volume": 0.04, "a": -0.052, "b": -0.027, "c": 0.039, "β": 0.05}, "volume_above_measured_percent": 0.3, "magnetic_order": "antiferromagnetic", "vCPU_hours": 7.7, "longest_run": "Our DFT code, PBE0 relaxation (36 atoms, 12 k-points, spin-polarised, 6 steps): 5.5 min on 16 vCPUs (Intel Xeon)"}, {"method": "r²SCAN0", "program": "our DFT code", "values": {"volume": 11.86, "a": 7.894, "b": 15.638, "c": 3.513, "β": 100.16}, "minus_measured": {"volume": -0.18, "a": -0.098, "b": -0.139, "c": 0.019, "β": -0.06}, "volume_above_measured_percent": -1.6, "magnetic_order": "antiferromagnetic", "vCPU_hours": 5.7, "longest_run": "Our DFT code, r²SCAN0 single point (36 atoms, 12 k-points, spin-polarised): 4.0 min on 16 vCPUs (AMD EPYC)"}, {"method": "r²SCANh", "program": "our DFT code", "values": {"volume": 11.95, "a": 7.917, "b": 15.676, "c": 3.523, "β": 100.15}, "minus_measured": {"volume": -0.09, "a": -0.075, "b": -0.101, "c": 0.029, "β": -0.07}, "volume_above_measured_percent": -0.8, "magnetic_order": "antiferromagnetic", "vCPU_hours": 6.9, "longest_run": "Our DFT code, r²SCANh single point (36 atoms, 12 k-points, spin-polarised): 4.0 min on 16 vCPUs (AMD EPYC)"}]}, "without_a_value": [{"methods": ["SCAN in VASP"], "why": "Our set-up doesn't run it."}, {"methods": ["revTPSS in VASP"], "why": "Our set-up doesn't run it."}, {"methods": ["MS2 in VASP"], "why": "Our set-up doesn't run it."}, {"methods": ["r²SCAN-L in VASP"], "why": "Our set-up doesn't run it."}, {"methods": ["OFR2 in VASP"], "why": "Our set-up doesn't run it."}]}